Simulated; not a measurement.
{"formula": "Tl2Hg3Te4", "space_group": "C2/c", "property": "cell", "units": {"volume": "Å³ per atom", "a": "Å", "b": "Å", "c": "Å", "β": "degrees"}, "notes": ["The measured volume is a single paper's, mostly at room temperature, and other papers' can differ from it by 1 or 2%.", "A calculated cell leaves out zero-point and thermal expansion, unless its method names them.", "The starting structure is a measured one from the Crystallography Open Database, with 18 atoms in the primitive cell.", "The measured cell has been carried to the calculated one's setting, which needn't be its paper's.", "A method without structure_from relaxed the crystal itself. Its time sums all of its runs on this crystal, with any search of magnetic orders. A method with structure_from starts from that ground state, whose runs its time leaves out, and so does one with relaxed_again_from, which then relaxes the crystal by its own method. Runs on elements and free atoms, which many crystals share, are mostly left out too. Machines differ, so like runs' times can differ severalfold. K-points are counted before symmetry."], "caution": "Some of these results are doubtful; see the notes after them.", "measured": [{"quantity": "volume", "value": 31.42, "conditions": "at an unlisted temperature", "source": "Johnsen et al., Chemistry of Materials, 2011; COD 4000819"}, {"quantity": "a", "value": 12.648, "conditions": "at an unlisted temperature", "source": "Johnsen et al., Chemistry of Materials, 2011; COD 4000819"}, {"quantity": "b", "value": 7.357, "conditions": "at an unlisted temperature", "source": "Johnsen et al., Chemistry of Materials, 2011; COD 4000819"}, {"quantity": "c", "value": 13.701, "conditions": "at an unlisted temperature", "source": "Johnsen et al., Chemistry of Materials, 2011; COD 4000819"}, {"quantity": "β", "value": 117.48, "conditions": "at an unlisted temperature", "source": "Johnsen et al., Chemistry of Materials, 2011; COD 4000819"}], "calculated": {"the local density approximation": [{"method": "LDA", "program": "our DFT code", "values": {"volume": 29.71, "a": 12.336, "b": 7.393, "c": 13.309, "β": 118.23}, "minus_measured": {"volume": -1.71, "a": -0.312, "b": 0.036, "c": -0.392, "β": 0.75}, "volume_above_measured_percent": -5.4, "vCPU_hours": 0.4, "longest_run": "Our DFT code, LDA single point (18 atoms, 120 k-points): 23 s on 16 vCPUs (Intel Xeon)"}], "GGAs": [{"method": "AM05", "program": "VASP 6.6.1", "values": {"volume": 32.3, "a": 12.823, "b": 7.402, "c": 13.921, "β": 118.36}, "minus_measured": {"volume": 0.88, "a": 0.175, "b": 0.045, "c": 0.22, "β": 0.88}, "volume_above_measured_percent": 2.8}, {"method": "BLYP", "program": "our DFT code", "caution": "Some of these results are doubtful; see the notes after them.", "values": {"volume": 55.56}, "minus_measured": {"volume": 24.14}, "volume_above_measured_percent": 76.8, "vCPU_hours": 0.95, "longest_run": "Our DFT code, BLYP relaxation (18 atoms, 15 k-points, 18 steps): 1.7 min on 4 vCPUs (AMD EPYC)"}, {"method": "PBE", "program": "VASP 6.6.1", "values": {"volume": 35.49, "a": 13.269, "b": 7.437, "c": 14.579, "β": 117.37}, "minus_measured": {"volume": 4.07, "a": 0.621, "b": 0.08, "c": 0.878, "β": -0.11}, "volume_above_measured_percent": 13.0}, {"method": "PBE", "program": "our DFT code", "values": {"volume": 35.5, "a": 13.275, "b": 7.441, "c": 14.571, "β": 117.39}, "minus_measured": {"volume": 4.08, "a": 0.627, "b": 0.084, "c": 0.87, "β": -0.09}, "volume_above_measured_percent": 13.0, "vCPU_hours": 0.61, "longest_run": "Our DFT code, PBE relaxation (18 atoms, 32 k-points, 10 steps): 34 s on 16 vCPUs (Intel Xeon)"}, {"method": "PBEsol", "program": "our DFT code", "values": {"volume": 31.15, "a": 12.598, "b": 7.43, "c": 13.607, "β": 118.31}, "minus_measured": {"volume": -0.27, "a": -0.05, "b": 0.073, "c": -0.094, "β": 0.83}, "volume_above_measured_percent": -0.9, "vCPU_hours": 0.54, "longest_run": "Our DFT code, PBEsol relaxation (18 atoms, 32 k-points, 10 steps): 31 s on 16 vCPUs (Intel Xeon)"}, {"method": "PBEsol", "program": "VASP 6.6.1", "values": {"volume": 31.15, "a": 12.609, "b": 7.433, "c": 13.594, "β": 118.34}, "minus_measured": {"volume": -0.27, "a": -0.039, "b": 0.076, "c": -0.107, "β": 0.86}, "volume_above_measured_percent": -0.9}, {"method": "revPBE", "program": "our DFT code", "caution": "Some of these results are doubtful; see the notes after them.", "values": {"volume": 52.41}, "minus_measured": {"volume": 20.99}, "volume_above_measured_percent": 66.8, "vCPU_hours": 0.89, "longest_run": "Our DFT code, revPBE relaxation (18 atoms, 32 k-points, 21 steps): 91 s on 16 vCPUs (Intel Xeon)"}, {"method": "RPBE", "program": "our DFT code", "caution": "Some of these results are doubtful; see the notes after them.", "values": {"volume": 53.28}, "minus_measured": {"volume": 21.86}, "volume_above_measured_percent": 69.6, "vCPU_hours": 0.75, "longest_run": "Our DFT code, RPBE relaxation (18 atoms, 32 k-points, 16 steps): 70 s on 16 vCPUs (AMD EPYC)"}], "GGAs with dispersion forces": [{"method": "BEEF-vdW", "program": "VASP 6.6.1", "values": {"volume": 37.37, "a": 13.508, "b": 7.515, "c": 14.922, "β": 117.37}, "minus_measured": {"volume": 5.95, "a": 0.86, "b": 0.158, "c": 1.221, "β": -0.11}, "volume_above_measured_percent": 18.9}, {"method": "optB86b-vdW", "program": "VASP 6.6.1", "values": {"volume": 32.26, "a": 12.716, "b": 7.501, "c": 13.75, "β": 117.68}, "minus_measured": {"volume": 0.84, "a": 0.068, "b": 0.144, "c": 0.049, "β": 0.2}, "volume_above_measured_percent": 2.7}, {"method": "optB88-vdW", "program": "VASP 6.6.1", "values": {"volume": 33.59, "a": 12.935, "b": 7.537, "c": 14.054, "β": 118.05}, "minus_measured": {"volume": 2.17, "a": 0.287, "b": 0.18, "c": 0.353, "β": 0.57}, "volume_above_measured_percent": 6.9}, {"method": "PBE+D3", "program": "our DFT code", "values": {"volume": 31.71, "a": 12.616, "b": 7.493, "c": 13.655, "β": 117.83}, "minus_measured": {"volume": 0.29, "a": -0.032, "b": 0.136, "c": -0.046, "β": 0.35}, "volume_above_measured_percent": 0.9, "vCPU_hours": 0.52, "longest_run": "Our DFT code, PBE+D3 relaxation (18 atoms, 32 k-points, 9 steps): 25 s on 16 vCPUs (AMD EPYC)"}, {"method": "rev-vdW-DF2", "program": "VASP 6.6.1", "values": {"volume": 32.64, "a": 12.787, "b": 7.51, "c": 13.86, "β": 118.02}, "minus_measured": {"volume": 1.22, "a": 0.139, "b": 0.153, "c": 0.159, "β": 0.54}, "volume_above_measured_percent": 3.9}, {"method": "revPBE+D3", "program": "our DFT code", "values": {"volume": 30.99, "a": 12.425, "b": 7.511, "c": 13.441, "β": 117.21}, "minus_measured": {"volume": -0.43, "a": -0.223, "b": 0.154, "c": -0.26, "β": -0.27}, "volume_above_measured_percent": -1.4, "vCPU_hours": 0.64, "longest_run": "Our DFT code, revPBE+D3 relaxation (18 atoms, 32 k-points, 10 steps): 46 s on 16 vCPUs (Intel Xeon)"}, {"method": "rVV10", "program": "VASP 6.6.1", "values": {"volume": 34.06, "a": 12.981, "b": 7.61, "c": 14.078, "β": 118.16}, "minus_measured": {"volume": 2.64, "a": 0.333, "b": 0.253, "c": 0.377, "β": 0.68}, "volume_above_measured_percent": 8.4}, {"method": "vdW-DF-cx", "program": "VASP 6.6.1", "values": {"volume": 31.24, "a": 12.55, "b": 7.484, "c": 13.526, "β": 117.71}, "minus_measured": {"volume": -0.18, "a": -0.098, "b": 0.127, "c": -0.175, "β": 0.23}, "volume_above_measured_percent": -0.6}, {"method": "vdW-DF2", "program": "VASP 6.6.1", "values": {"volume": 39.9, "a": 13.839, "b": 7.693, "c": 15.277, "β": 117.98}, "minus_measured": {"volume": 8.48, "a": 1.191, "b": 0.336, "c": 1.576, "β": 0.5}, "volume_above_measured_percent": 27.0}, {"method": "vdW-DF3-opt2", "program": "VASP 6.6.1", "values": {"volume": 32.28, "a": 12.724, "b": 7.509, "c": 13.779, "β": 118.02}, "minus_measured": {"volume": 0.86, "a": 0.076, "b": 0.152, "c": 0.078, "β": 0.54}, "volume_above_measured_percent": 2.8}], "meta-GGAs": [{"method": "LAK", "program": "VASP 6.6.1", "values": {"volume": 38.6, "a": 13.658, "b": 7.509, "c": 15.221, "β": 117.09}, "minus_measured": {"volume": 7.18, "a": 1.01, "b": 0.152, "c": 1.52, "β": -0.39}, "volume_above_measured_percent": 22.9}, {"method": "MS2", "program": "VASP 6.6.1", "values": {"volume": 31.37, "a": 12.632, "b": 7.417, "c": 13.661, "β": 118.07}, "minus_measured": {"volume": -0.05, "a": -0.016, "b": 0.06, "c": -0.04, "β": 0.59}, "volume_above_measured_percent": -0.1}, {"method": "OFR2", "program": "VASP 6.6.1", "values": {"volume": 32.02, "a": 12.725, "b": 7.403, "c": 13.818, "β": 117.7}, "minus_measured": {"volume": 0.6, "a": 0.077, "b": 0.046, "c": 0.117, "β": 0.22}, "volume_above_measured_percent": 1.9}, {"method": "revTPSS", "program": "VASP 6.6.1", "values": {"volume": 31.81, "a": 12.696, "b": 7.432, "c": 13.68, "β": 117.49}, "minus_measured": {"volume": 0.39, "a": 0.048, "b": 0.075, "c": -0.021, "β": 0.01}, "volume_above_measured_percent": 1.2}, {"method": "r²SCAN", "program": "our DFT code", "values": {"volume": 34.04, "a": 13.034, "b": 7.421, "c": 14.25, "β": 117.24}, "minus_measured": {"volume": 2.62, "a": 0.386, "b": 0.064, "c": 0.549, "β": -0.24}, "volume_above_measured_percent": 8.3, "vCPU_hours": 0.5, "longest_run": "Our DFT code, r²SCAN single point with band energies (18 atoms, 15 k-points, bands at 54 k-points): 27 s on 16 vCPUs (Intel Xeon)"}, {"method": "r²SCAN", "program": "VASP 6.6.1", "values": {"volume": 34.08, "a": 13.045, "b": 7.418, "c": 14.267, "β": 117.31}, "minus_measured": {"volume": 2.66, "a": 0.397, "b": 0.061, "c": 0.566, "β": -0.17}, "volume_above_measured_percent": 8.5}, {"method": "r²SCAN", "program": "ABINIT 10.8.3", "values": {"volume": 33.93, "a": 13.016, "b": 7.446, "c": 14.194, "β": 117.37}, "minus_measured": {"volume": 2.51, "a": 0.368, "b": 0.089, "c": 0.493, "β": -0.11}, "volume_above_measured_percent": 8.0}, {"method": "r²SCAN+D3", "program": "our DFT code", "values": {"volume": 32.55, "a": 12.785, "b": 7.427, "c": 13.909, "β": 117.48}, "minus_measured": {"volume": 1.13, "a": 0.137, "b": 0.07, "c": 0.208, "β": 0.0}, "volume_above_measured_percent": 3.6, "vCPU_hours": 0.45, "longest_run": "Our DFT code, r²SCAN+D3 single point with band energies (18 atoms, 15 k-points, bands at 50 k-points): 30 s on 16 vCPUs (Intel Xeon)"}, {"method": "r²SCAN+D4", "program": "our DFT code", "values": {"volume": 33.61, "a": 12.92, "b": 7.445, "c": 14.108, "β": 116.92}, "minus_measured": {"volume": 2.19, "a": 0.272, "b": 0.088, "c": 0.407, "β": -0.56}, "volume_above_measured_percent": 7.0, "vCPU_hours": 0.4, "longest_run": "Our DFT code, r²SCAN+D4 relaxation (18 atoms, 60 k-points, 2 steps): 26 s on 16 vCPUs (Intel Xeon)"}, {"method": "r²SCAN+rVV10", "program": "our DFT code", "values": {"volume": 32.19, "a": 12.718, "b": 7.432, "c": 13.809, "β": 117.38}, "minus_measured": {"volume": 0.77, "a": 0.07, "b": 0.075, "c": 0.108, "β": -0.1}, "volume_above_measured_percent": 2.5, "vCPU_hours": 0.55, "longest_run": "Our DFT code, r²SCAN+rVV10 relaxation (18 atoms, 15 k-points, 5 steps): 65 s on 4 vCPUs (AMD EPYC 7R32)"}, {"method": "r²SCAN-L", "program": "VASP 6.6.1", "values": {"volume": 34.68, "a": 13.134, "b": 7.461, "c": 14.316, "β": 117.13}, "minus_measured": {"volume": 3.26, "a": 0.486, "b": 0.104, "c": 0.615, "β": -0.35}, "volume_above_measured_percent": 10.4}, {"method": "SCAN", "program": "VASP 6.6.1", "values": {"volume": 33.16, "a": 12.944, "b": 7.341, "c": 14.231, "β": 118.02}, "minus_measured": {"volume": 1.74, "a": 0.296, "b": -0.016, "c": 0.53, "β": 0.54}, "volume_above_measured_percent": 5.5}], "hybrid functionals": [{"method": "B3LYP", "program": "our DFT code", "caution": "Some of these results are doubtful; see the notes after them.", "values": {"volume": 44.97, "a": 13.992, "b": 7.419, "c": 16.518, "β": 109.23}, "minus_measured": {"volume": 13.55, "a": 1.344, "b": 0.062, "c": 2.817, "β": -8.25}, "volume_above_measured_percent": 43.1, "vCPU_hours": 5.3, "longest_run": "Our DFT code, B3LYP relaxation (18 atoms, 15 k-points, 13 steps): 8.9 min on 16 vCPUs (Intel Xeon)"}, {"method": "HSE06", "program": "our DFT code", "values": {"volume": 34.85, "a": 13.171, "b": 7.358, "c": 14.456, "β": 116.43}, "minus_measured": {"volume": 3.43, "a": 0.523, "b": 0.001, "c": 0.755, "β": -1.05}, "volume_above_measured_percent": 10.9, "vCPU_hours": 1.8, "longest_run": "Our DFT code, HSE06 relaxation (18 atoms, 15 k-points, 7 steps): 3.0 min on 16 vCPUs (Intel Xeon)"}, {"method": "HSE06", "program": "VASP 6.6.1", "values": {"volume": 34.41, "a": 13.134, "b": 7.351, "c": 14.395, "β": 116.96}, "minus_measured": {"volume": 2.99, "a": 0.486, "b": -0.006, "c": 0.694, "β": -0.52}, "volume_above_measured_percent": 9.5}, {"method": "HSE06+D3", "program": "our DFT code", "values": {"volume": 30.34, "a": 12.397, "b": 7.401, "c": 13.398, "β": 117.32}, "minus_measured": {"volume": -1.08, "a": -0.251, "b": 0.044, "c": -0.303, "β": -0.16}, "volume_above_measured_percent": -3.4, "vCPU_hours": 1.5, "longest_run": "Our DFT code, HSE06+D3 relaxation (18 atoms, 15 k-points, 7 steps): 1.8 min on 16 vCPUs (AMD EPYC)"}, {"method": "HSEsol", "program": "our DFT code", "values": {"volume": 31.78, "a": 12.714, "b": 7.351, "c": 13.8, "β": 117.51}, "minus_measured": {"volume": 0.36, "a": 0.066, "b": -0.006, "c": 0.099, "β": 0.03}, "volume_above_measured_percent": 1.1, "vCPU_hours": 11, "longest_run": "Our DFT code, HSEsol relaxation (18 atoms, 15 k-points, 10 steps): 24 min on 16 vCPUs (AMD EPYC)"}, {"method": "PBE0", "program": "our DFT code", "values": {"volume": 34.76, "a": 13.16, "b": 7.364, "c": 14.422, "β": 116.46}, "minus_measured": {"volume": 3.34, "a": 0.512, "b": 0.007, "c": 0.721, "β": -1.02}, "volume_above_measured_percent": 10.6, "vCPU_hours": 2.2, "longest_run": "Our DFT code, PBE0 relaxation (18 atoms, 15 k-points, 8 steps): 4.0 min on 16 vCPUs (Intel Xeon)"}, {"method": "r²SCAN0", "program": "our DFT code", "values": {"volume": 34.08, "a": 13.043, "b": 7.355, "c": 14.3, "β": 116.58}, "minus_measured": {"volume": 2.66, "a": 0.395, "b": -0.002, "c": 0.599, "β": -0.9}, "volume_above_measured_percent": 8.5, "vCPU_hours": 1.5, "longest_run": "Our DFT code, r²SCAN0 relaxation (18 atoms, 15 k-points, 7 steps): 1.9 min on 16 vCPUs (AMD EPYC)"}, {"method": "r²SCANh", "program": "our DFT code", "values": {"volume": 34.08, "a": 13.052, "b": 7.381, "c": 14.283, "β": 116.94}, "minus_measured": {"volume": 2.66, "a": 0.404, "b": 0.024, "c": 0.582, "β": -0.54}, "volume_above_measured_percent": 8.5, "vCPU_hours": 1.5, "longest_run": "Our DFT code, r²SCANh relaxation (18 atoms, 15 k-points, 7 steps): 2.0 min on 16 vCPUs (AMD EPYC)"}]}, "notes_on_the_results": {"notes_on_several_methods": [{"methods": ["BLYP", "revPBE", "RPBE", "B3LYP"], "note": "Its relaxation moved far from the starting structure, so its bonding may differ from the real crystal's."}]}}